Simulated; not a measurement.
{"formula": "CuCl2", "space_group": "C2/m", "property": "magnetic order and moments", "units": {"spin moment of Cu": "μB"}, "notes": ["A real order can be non-collinear, or repeat over a longer distance than any of the few arrangements that are calculated.", "An ordered moment that is measured by neutrons includes the orbital part, and in an antiferromagnet is lowered by zero-point fluctuations of the spins, while a calculated one is the spin within a sphere.", "An atom's calculated moment is the spin within a sphere whose radius is about 0.4 of its shortest bond. That isn't what is measured: in an ionic crystal it leaves out part of the ion's spin, a tenth in one test. So no difference from a measured moment is worked out.", "A calculated order is given here only by its sort, so an antiferromagnetic one may have another pattern than the measured one.", "The measured volume is a single paper's, mostly at room temperature, and other papers' can differ from it by 1 or 2%.", "A ground state's magnetic order is among collinear orders.", "A ground state's spin moment of Cu is of the spin within an atomic sphere.", "A hybrid's magnetic order is among a few collinear orders from r²SCAN's search.", "The starting structure is a measured one from the Crystallography Open Database, with 3 atoms in the primitive cell.", "The ground states with a U are in r²SCAN+U+rVV10 (U = 3 eV on Cu).", "Each ground state has the lowest of a few collinear magnetic orders, which needn't be the real crystal's.", "A method without structure_from relaxed the crystal itself. Its time sums all of its runs on this crystal, with any search of magnetic orders. A method with structure_from starts from that ground state, whose runs its time leaves out, and so does one with relaxed_again_from, which then relaxes the crystal by its own method. Runs on elements and free atoms, which many crystals share, are mostly left out too. Machines differ, so like runs' times can differ severalfold. K-points are counted before symmetry."], "caution": "Some of these results are doubtful; see the notes after them.", "measured": [{"quantity": "magnetic order", "value": "antiferromagnetic", "conditions": "a spin spiral along the 3.3 Å axis, at 2 K, by neutron diffraction, on a powder", "source": "Banks et al., arXiv:0904.2929, 2009"}, {"quantity": "ordered moment of Cu", "value": 0.5, "conditions": "at 2 K, by neutron diffraction, on a powder", "source": "Banks et al., arXiv:0904.2929, 2009"}], "calculated": {"the local density approximation": [{"method": "LDA", "program": "our DFT code", "values": {"magnetic order": "none", "spin moment of Cu": 0.0}, "volume_above_measured_percent": -12.3, "vCPU_hours": 0.57, "longest_run": "Our DFT code, LDA relaxation (6 atoms, 2,058 k-points, spin-polarised, 5 steps): 47 s on 16 vCPUs (Intel Xeon)"}], "GGAs": [{"method": "BLYP", "program": "our DFT code", "caution": "Some of these results are doubtful; see the notes after them.", "values": {"magnetic order": "antiferromagnetic", "spin moment of Cu": 0.47}, "volume_above_measured_percent": 332.5, "vCPU_hours": 1.1, "longest_run": "Our DFT code, BLYP relaxation, unconverged (3 atoms, 648 k-points, spin-polarised, 30 steps): 4.6 min on 4 vCPUs (Intel Xeon)", "notes_on_the_results": {"notes": ["Its relaxation moved far from the starting structure, so its bonding may differ from the real crystal's."]}}, {"method": "PBE", "program": "VASP 6.6.1", "caution": "Some of these results are doubtful; see the notes after them.", "values": {"magnetic order": "antiferromagnetic", "spin moment of Cu": 0.47}, "volume_above_measured_percent": 27.4}, {"method": "PBE", "program": "our DFT code", "caution": "Some of these results are doubtful; see the notes after them.", "values": {"magnetic order": "antiferromagnetic", "spin moment of Cu": 0.48}, "volume_above_measured_percent": 29.1, "vCPU_hours": 0.69, "longest_run": "Our DFT code, PBE relaxation (3 atoms, 648 k-points, spin-polarised, 10 steps): 28 s on 4 vCPUs (AMD EPYC)"}, {"method": "PBEsol", "program": "our DFT code", "values": {"magnetic order": "antiferromagnetic", "spin moment of Cu": 0.45}, "volume_above_measured_percent": 1.8, "vCPU_hours": 0.82, "longest_run": "Our DFT code, PBEsol relaxation (3 atoms, 648 k-points, spin-polarised, 9 steps): 26 s on 4 vCPUs (AMD EPYC)"}, {"method": "PBEsol", "program": "VASP 6.6.1", "values": {"magnetic order": "antiferromagnetic", "spin moment of Cu": 0.45}, "volume_above_measured_percent": 1.7}, {"method": "revPBE", "program": "our DFT code", "caution": "Some of these results are doubtful; see the notes after them.", "values": {"magnetic order": "antiferromagnetic", "spin moment of Cu": 0.48}, "volume_above_measured_percent": 105.3, "vCPU_hours": 1.1, "longest_run": "Our DFT code, revPBE relaxation, unconverged (3 atoms, 324 k-points, spin-polarised, 30 steps): 97 s on 4 vCPUs (AMD EPYC)", "notes_on_the_results": {"notes": ["Its relaxed structure has space group Immm, to within 0.1 Å."]}}, {"method": "RPBE", "program": "our DFT code", "caution": "Some of these results are doubtful; see the notes after them.", "values": {"magnetic order": "antiferromagnetic", "spin moment of Cu": 0.49}, "volume_above_measured_percent": 77.7, "vCPU_hours": 0.92, "longest_run": "Our DFT code, RPBE relaxation (3 atoms, 324 k-points, spin-polarised, 29 steps): 74 s on 4 vCPUs (AMD EPYC)", "notes_on_the_results": {"notes": ["Its relaxed structure has space group Immm, to within 0.1 Å."]}}], "GGAs with dispersion forces": [{"method": "BEEF-vdW", "program": "VASP 6.6.1", "values": {"magnetic order": "antiferromagnetic", "spin moment of Cu": 0.48}, "volume_above_measured_percent": 18.1}, {"method": "optB86b-vdW", "program": "VASP 6.6.1", "values": {"magnetic order": "antiferromagnetic", "spin moment of Cu": 0.46}, "volume_above_measured_percent": -1.7}, {"method": "optB88-vdW", "program": "VASP 6.6.1", "values": {"magnetic order": "antiferromagnetic", "spin moment of Cu": 0.46}, "volume_above_measured_percent": -0.1}, {"method": "PBE+D3", "program": "our DFT code", "values": {"magnetic order": "antiferromagnetic", "spin moment of Cu": 0.48}, "volume_above_measured_percent": -1.0, "vCPU_hours": 1.1, "longest_run": "Our DFT code, PBE+D3 single point with band energies (12 atoms, 192 k-points, bands at 136 k-points, spin-polarised): 96 s on 16 vCPUs (Intel Xeon)"}, {"method": "rev-vdW-DF2", "program": "VASP 6.6.1", "values": {"magnetic order": "antiferromagnetic", "spin moment of Cu": 0.46}, "volume_above_measured_percent": -0.7}, {"method": "revPBE+D3", "program": "our DFT code", "values": {"magnetic order": "antiferromagnetic", "spin moment of Cu": 0.48}, "volume_above_measured_percent": -4.8, "vCPU_hours": 0.52, "longest_run": "Our DFT code, revPBE+D3 single point with band energies (12 atoms, 192 k-points, bands at 250 k-points, spin-polarised): 36 s on 16 vCPUs (AMD EPYC)"}, {"method": "rVV10", "program": "VASP 6.6.1", "values": {"magnetic order": "antiferromagnetic", "spin moment of Cu": 0.47}, "volume_above_measured_percent": -0.5}, {"method": "vdW-DF-cx", "program": "VASP 6.6.1", "values": {"magnetic order": "antiferromagnetic", "spin moment of Cu": 0.46}, "volume_above_measured_percent": -1.8}, {"method": "vdW-DF2", "program": "VASP 6.6.1", "values": {"magnetic order": "antiferromagnetic", "spin moment of Cu": 0.47}, "volume_above_measured_percent": 11.1}, {"method": "vdW-DF3-opt2", "program": "VASP 6.6.1", "values": {"magnetic order": "antiferromagnetic", "spin moment of Cu": 0.45}, "volume_above_measured_percent": -2.8}], "meta-GGAs": [{"method": "LAK", "program": "VASP 6.6.1", "values": {"magnetic order": "antiferromagnetic", "spin moment of Cu": 0.62}, "volume_above_measured_percent": 3.3}, {"method": "MS2", "program": "VASP 6.6.1", "values": {"magnetic order": "antiferromagnetic", "spin moment of Cu": 0.61}, "volume_above_measured_percent": 8.4}, {"method": "revTPSS", "program": "VASP 6.6.1", "caution": "Some of these results are doubtful; see the notes after them.", "values": {"magnetic order": "antiferromagnetic", "spin moment of Cu": 0.53}, "volume_above_measured_percent": 29.3, "notes_on_the_results": {"notes": ["Its relaxation moved far from the starting structure, so its bonding may differ from the real crystal's."]}}, {"method": "r²SCAN", "program": "our DFT code", "values": {"magnetic order": "antiferromagnetic", "spin moment of Cu": 0.57}, "volume_above_measured_percent": 4.3, "vCPU_hours": 0.69, "longest_run": "Our DFT code, r²SCAN single point with band energies (12 atoms, 200 k-points, bands at 156 k-points, spin-polarised): 29 s on 16 vCPUs (AMD EPYC)"}, {"method": "r²SCAN", "program": "VASP 6.6.1", "values": {"magnetic order": "antiferromagnetic", "spin moment of Cu": 0.56}, "volume_above_measured_percent": 4.0}, {"method": "r²SCAN", "program": "ABINIT 10.8.3", "values": {"magnetic order": "antiferromagnetic", "spin moment of Cu": 0.57}, "volume_above_measured_percent": 4.3}, {"method": "r²SCAN+D3", "program": "our DFT code", "values": {"magnetic order": "antiferromagnetic", "spin moment of Cu": 0.57}, "volume_above_measured_percent": -2.6, "vCPU_hours": 0.92, "longest_run": "Our DFT code, r²SCAN+D3 single point with band energies (12 atoms, 216 k-points, bands at 181 k-points, spin-polarised): 95 s on 16 vCPUs (Intel Xeon)"}, {"method": "r²SCAN+D4", "program": "our DFT code", "values": {"magnetic order": "antiferromagnetic", "spin moment of Cu": 0.57}, "volume_above_measured_percent": -1.3, "vCPU_hours": 0.67, "longest_run": "Our DFT code, r²SCAN+D4 relaxation (12 atoms, 216 k-points, spin-polarised, 5 steps): 36 s on 16 vCPUs (AMD EPYC)"}, {"method": "r²SCAN+rVV10", "program": "our DFT code", "values": {"magnetic order": "antiferromagnetic", "spin moment of Cu": 0.57}, "volume_above_measured_percent": -3.3, "vCPU_hours": 0.77, "longest_run": "Our DFT code, r²SCAN+rVV10 single point with band energies (12 atoms, 216 k-points, bands at 181 k-points, spin-polarised): 30 s on 16 vCPUs (AMD EPYC)"}, {"method": "SCAN", "program": "VASP 6.6.1", "values": {"magnetic order": "antiferromagnetic", "spin moment of Cu": 0.59}, "volume_above_measured_percent": 2.2}], "functionals with a Hubbard U": [{"method": "r²SCAN+U+rVV10", "program": "our DFT code", "values": {"magnetic order": "antiferromagnetic", "spin moment of Cu": 0.58}, "volume_above_measured_percent": -3.6, "vCPU_hours": 1.1, "longest_run": "Our DFT code, r²SCAN+U+rVV10 relaxation (12 atoms, 216 k-points, spin-polarised, 5 steps): 50 s on 16 vCPUs (Intel Xeon)"}], "hybrid functionals": [{"method": "B3LYP", "program": "our DFT code", "qualified_as": {"magnetic order": "undecided"}, "caution": "Some of these results are doubtful; see the notes after them.", "values": {"magnetic order": "antiferromagnetic", "spin moment of Cu": 0.6}, "volume_above_measured_percent": 108.3, "vCPU_hours": 8.2, "longest_run": "Our DFT code, B3LYP relaxation (3 atoms, 128 k-points, spin-polarised, 22 steps): 10 min on 16 vCPUs (Intel Xeon)", "notes_on_the_results": {"notes": ["Its relaxation moved far from the starting structure, so its bonding may differ from the real crystal's."]}}, {"method": "HSE06", "program": "our DFT code", "qualified_as": {"magnetic order": "undecided"}, "caution": "Some of these results are doubtful; see the notes after them.", "values": {"magnetic order": "antiferromagnetic", "spin moment of Cu": 0.65}, "volume_above_measured_percent": 22.0, "vCPU_hours": 3.3, "longest_run": "Our DFT code, HSE06 single point (12 atoms, 32 k-points, spin-polarised): 3.5 min on 16 vCPUs (AMD EPYC)"}, {"method": "HSE06+D3", "program": "our DFT code", "values": {"magnetic order": "antiferromagnetic", "spin moment of Cu": 0.65}, "volume_above_measured_percent": -3.6, "vCPU_hours": 2.5, "longest_run": "Our DFT code, HSE06+D3 single point (12 atoms, 32 k-points, spin-polarised): 3.1 min on 16 vCPUs (AMD EPYC)"}, {"method": "HSEsol", "program": "our DFT code", "values": {"magnetic order": "antiferromagnetic", "spin moment of Cu": 0.64}, "volume_above_measured_percent": 5.5, "vCPU_hours": 8.8, "longest_run": "Our DFT code, HSEsol relaxation (12 atoms, 32 k-points, spin-polarised, 8 steps): 16 min on 16 vCPUs (AMD EPYC)"}, {"method": "PBE0", "program": "our DFT code", "qualified_as": {"magnetic order": "undecided"}, "caution": "Some of these results are doubtful; see the notes after them.", "values": {"magnetic order": "antiferromagnetic", "spin moment of Cu": 0.65}, "volume_above_measured_percent": 21.2, "vCPU_hours": 3.2, "longest_run": "Our DFT code, PBE0 single point (12 atoms, 32 k-points, spin-polarised): 3.3 min on 16 vCPUs (AMD EPYC)"}, {"method": "r²SCAN0", "program": "our DFT code", "qualified_as": {"magnetic order": "undecided"}, "values": {"magnetic order": "antiferromagnetic", "spin moment of Cu": 0.7}, "volume_above_measured_percent": 4.2, "vCPU_hours": 2.8, "longest_run": "Our DFT code, r²SCAN0 single point (12 atoms, 32 k-points, spin-polarised): 2.6 min on 16 vCPUs (AMD EPYC)"}, {"method": "r²SCANh", "program": "our DFT code", "values": {"magnetic order": "antiferromagnetic", "spin moment of Cu": 0.62}, "volume_above_measured_percent": 4.4, "vCPU_hours": 2.8, "longest_run": "Our DFT code, r²SCANh relaxation (12 atoms, 32 k-points, spin-polarised, 6 steps): 2.6 min on 16 vCPUs (Intel Xeon)"}]}, "without_a_value": [{"methods": ["AM05 in VASP"], "why": "It gave no result. The electrons did not reach self-consistency."}, {"methods": ["r²SCAN-L in VASP"], "why": "It gave no result. The electrons settled in another state when the bands were calculated."}, {"methods": ["OFR2 in VASP"], "why": "Our set-up doesn't run it."}], "notes_on_the_results": {"notes_on_several_methods": [{"methods": ["BLYP", "PBE", "revPBE", "RPBE", "revTPSS", "B3LYP", "HSE06", "PBE0"], "note": "Its layers, chains or molecules are all but unbound in this functional, so its volume probably depends on where the relaxation stopped."}]}}